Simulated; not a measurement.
{"formula": "Sb2Te3", "space_group": "R-3m", "property": "heat capacity and entropy", "units": {"heat capacity": "J/(K·mol of atoms)"}, "notes": ["A measured heat capacity is at constant pressure, and so tends to lie above one at constant volume. It also includes any share of the spins and of the conduction electrons.", "The starting structure is a measured one from the Crystallography Open Database, with 5 atoms in the primitive cell.", "A method without structure_from relaxed the crystal itself. Its time sums all of its runs on this crystal, with any search of magnetic orders. A method with structure_from starts from that ground state, whose runs its time leaves out, and so does one with relaxed_again_from, which then relaxes the crystal by its own method. Runs on elements and free atoms, which many crystals share, are mostly left out too. Machines differ, so like runs' times can differ severalfold. K-points are counted before symmetry."], "measured": [{"quantity": "heat capacity", "value": 25, "conditions": "roughly, near 300 K, by relaxation calorimetry", "source": "Dutta et al., arXiv:1207.0073, 2012"}], "calculated": {"learned potentials": [{"method": "PET-MAD, harmonic, at constant volume, on a structure that the potential relaxed and DFT didn't, at 298 K", "program": "the learned potential PET-MAD", "relaxed_again_from": "r²SCAN+rVV10", "calculation": "harmonic phonons in a learned potential", "notes": ["PET-MAD learned no dispersion forces, so the low modes that move whole layers, chains or molecules are unsure."], "values": {"heat capacity": 24.5}, "minus_measured": {"heat capacity": -0.5}, "vCPU_hours": 0.027, "longest_run": "phonopy, phonon spectrum and thermal properties from given force constants (5 atoms): 2 s on 4 vCPUs (AMD EPYC)"}, {"method": "PET-OMAD, harmonic, at constant volume, on a structure that the potential relaxed and DFT didn't, at 298 K", "program": "the learned potential PET-OMAD", "relaxed_again_from": "r²SCAN+rVV10", "calculation": "harmonic phonons in a learned potential", "notes": ["PET-OMAD learned no dispersion forces, so the low modes that move whole layers, chains or molecules are unsure."], "values": {"heat capacity": 24.5}, "minus_measured": {"heat capacity": -0.5}, "vCPU_hours": 0.021, "longest_run": "phonopy, phonon spectrum and thermal properties from given force constants (5 atoms): 2 s on 4 vCPUs (AMD EPYC)"}, {"method": "PET-OMat, harmonic, at constant volume, on a structure that the potential relaxed and DFT didn't, at 298 K", "program": "the learned potential PET-OMat", "relaxed_again_from": "r²SCAN+rVV10", "calculation": "harmonic phonons in a learned potential", "notes": ["PET-OMat learned no dispersion forces, so the low modes that move whole layers, chains or molecules are unsure."], "values": {"heat capacity": 24.5}, "minus_measured": {"heat capacity": -0.5}, "vCPU_hours": 0.024, "longest_run": "phonopy, phonon spectrum and thermal properties from given force constants (5 atoms): 2 s on 4 vCPUs (AMD EPYC)"}], "GGAs": [{"method": "PBEsol, harmonic, at constant volume, at 298 K, on the crystal relaxed again in that", "program": "dft", "relaxed_again_from": "r²SCAN+rVV10", "calculation": "harmonic phonons", "caution": "Some of these results are doubtful; see the notes after them.", "values": {"heat capacity": 24.5}, "minus_measured": {"heat capacity": -0.5}, "vCPU_hours": 5.5, "longest_run": "PBEsol single point (10 atoms, 392 k-points): 97 s on 16 vCPUs (Intel Xeon)", "notes_on_the_results": {"notes": ["The crystal was first relaxed again in that method, from 32.84 to 31.49 Å³ per atom. That method has no dispersion forces, so the low modes that move whole layers, chains or molecules are unsure.", "The band gap in PBEsol is too small for Born charges, so the LO–TO splitting is left out near Γ, and the top of each band of modes may be too low."]}}], "meta-GGAs": [{"method": "r²SCAN+rVV10, harmonic, at constant volume, at 298 K", "program": "dft", "structure_from": "r²SCAN+rVV10", "calculation": "harmonic phonons", "values": {"heat capacity": 24.5}, "minus_measured": {"heat capacity": -0.5}, "vCPU_hours": 18, "longest_run": "r²SCAN+rVV10 single point (10 atoms, 972 k-points): 5.9 min on 16 vCPUs (Intel Xeon)", "notes_on_the_results": {"notes": ["The band gap in r²SCAN+rVV10 is too small for Born charges, so the LO–TO splitting is left out near Γ, and the top of each band of modes may be too low."]}}, {"method": "r²SCAN+rVV10, quasi-harmonic to first order, at constant pressure, with the electrons' part, if any, at 300 K", "program": "The DFT code; the learned potential PET-OMAD; the learned potential PET-MAD; the learned potential PET-OMat", "structure_from": "r²SCAN+rVV10", "calculation": "quasi-harmonic phonons", "notes": ["Learned potentials only chose its wavevectors and screened its stability."], "values": {"heat capacity": 24.9}, "minus_measured": {"heat capacity": -0.1}, "vCPU_hours": 30, "longest_run": "r²SCAN+rVV10 single point (20 atoms, 48 k-points): 3.6 min on 16 vCPUs (Intel Xeon)"}]}, "without_a_value": [{"methods": ["quasi-harmonic phonons (functional: PBEsol)"], "why": "Our set-up doesn't run it: A crystal of layers, chains or molecules needs r2SCAN for its expansion, since that comes with the dispersion that holds them together."}, {"methods": ["quasi-harmonic phonons in a learned potential (potential: PET-MAD)", "quasi-harmonic phonons in a learned potential (potential: PET-OMAD)", "quasi-harmonic phonons in a learned potential (potential: PET-OMat)"], "why": "Our set-up doesn't run it: These potentials have no dispersion, so they give no expansion for a crystal of layers, chains or molecules."}]}